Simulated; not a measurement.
{"formula": "LaNbO4", "space_group": "C2/c", "property": "permittivity and refractive index", "units": {}, "notes": ["A static permittivity can change greatly with temperature where a phonon is soft.", "The starting structure is a measured one from the Crystallography Open Database, with 12 atoms in the primitive cell.", "A method without structure_from relaxed the crystal itself. Its time sums all of its runs on this crystal, with any search of magnetic orders. A method with structure_from starts from that ground state, whose runs its time leaves out, and so does one with relaxed_again_from, which then relaxes the crystal by its own method. Runs on elements and free atoms, which many crystals share, are mostly left out too. Machines differ, so like runs' times can differ severalfold. K-points are counted before symmetry."], "notes_on_several_methods": [{"methods": ["B3LYP", "HSE06", "HSE06+D3", "HSEsol", "PBE0", "r²SCAN0", "r²SCANh"], "note": "The force constants come from a coarser k-mesh than usual, and are corrected by the change that r²SCAN shows between the two."}], "measured": [{"quantity": "static permittivity", "value": 19.3, "conditions": "by microwave dielectric measurement, on a polycrystal", "source": "quoted by Zhou et al., Inorganic Chemistry Frontiers, 2021"}], "calculated": {"the local density approximation": [{"method": "LDA", "program": "our DFT code", "structure_from": "LDA", "calculation": "the dielectric response", "caution": "Some of these results are doubtful; see the notes after them.", "values": {"static permittivity": 21.4}, "details": {"static permittivity": "a mean over directions, with 26.4 along a, 15.2 across it in the plane of a and b, and 22.6 normal to that of the calculated C2/c cell"}, "minus_measured": {"static permittivity": 2.1}, "vCPU_hours": 0.04, "longest_run": "Our DFT code, LDA DFPT Γ-point phonons, permittivity and Born charges with their ground state (12 atoms, 60 k-points, 60-point k-mesh for the density and further k-points of its own for the field's response): 9 s on 16 vCPUs (AMD EPYC)", "notes_on_the_results": {"notes": ["The k-mesh may be coarse for the vibrations. It wasn't refined further, since a small error in their forces would change the static permittivity by under 4%."]}}], "GGAs": [{"method": "BLYP", "program": "our DFT code", "structure_from": "BLYP", "calculation": "the dielectric response", "values": {"static permittivity": 17.6}, "details": {"static permittivity": "a mean over directions, with 18.7 along a and 15.2 along c of the calculated I4_1/a cell"}, "minus_measured": {"static permittivity": -1.7}, "vCPU_hours": 0.084, "longest_run": "Our DFT code, BLYP DFPT Γ-point phonons, permittivity and Born charges with their ground state (12 atoms, 60 k-points, 60-point k-mesh for the density and further k-points of its own for the field's response): 19 s on 16 vCPUs (Intel Xeon)"}, {"method": "PBE", "program": "our DFT code", "structure_from": "PBE", "calculation": "the dielectric response", "values": {"static permittivity": 17.9}, "details": {"static permittivity": "a mean over directions, with 19.4 along a and 15 along c of the calculated I4_1/a cell"}, "minus_measured": {"static permittivity": -1.4}, "vCPU_hours": 0.2, "longest_run": "Our DFT code, PBE DFPT Γ-point phonons, permittivity and Born charges with their ground state (12 atoms, 60 k-points): 44 s on 16 vCPUs (AMD EPYC)"}, {"method": "PBEsol", "program": "our DFT code", "structure_from": "PBEsol", "calculation": "the dielectric response", "caution": "Some of these results are doubtful; see the notes after them.", "values": {"static permittivity": 23.9}, "details": {"static permittivity": "a mean over directions, with 31.3 along a, 15.3 across it in the plane of a and b, and 25.1 normal to that of the calculated C2/c cell"}, "minus_measured": {"static permittivity": 4.6}, "vCPU_hours": 0.044, "longest_run": "Our DFT code, PBEsol DFPT Γ-point phonons, permittivity and Born charges with their ground state (12 atoms, 60 k-points, 60-point k-mesh for the density and further k-points of its own for the field's response): 10 s on 16 vCPUs (AMD EPYC)", "notes_on_the_results": {"notes": ["The k-mesh may be coarse for the vibrations. It wasn't refined further, since a small error in their forces would change the static permittivity by under 4%."]}}, {"method": "revPBE", "program": "our DFT code", "structure_from": "revPBE", "calculation": "the dielectric response", "values": {"static permittivity": 18.7}, "details": {"static permittivity": "a mean over directions, with 20.1 along a and 16 along c of the calculated I4_1/a cell"}, "minus_measured": {"static permittivity": -0.6}, "vCPU_hours": 0.062, "longest_run": "Our DFT code, revPBE DFPT Γ-point phonons, permittivity and Born charges with their ground state (12 atoms, 60 k-points, 60-point k-mesh for the density and further k-points of its own for the field's response): 14 s on 16 vCPUs (AMD EPYC)"}, {"method": "RPBE", "program": "our DFT code", "structure_from": "RPBE", "calculation": "the dielectric response", "values": {"static permittivity": 19.1}, "details": {"static permittivity": "a mean over directions, with 20.5 along a and 16.4 along c of the calculated I4_1/a cell"}, "minus_measured": {"static permittivity": -0.2}, "vCPU_hours": 0.098, "longest_run": "Our DFT code, RPBE DFPT Γ-point phonons, permittivity and Born charges with their ground state (12 atoms, 60 k-points, 60-point k-mesh for the density and further k-points of its own for the field's response): 22 s on 16 vCPUs (AMD EPYC)"}], "GGAs with dispersion forces": [{"method": "PBE+D3", "program": "our DFT code", "structure_from": "PBE+D3", "calculation": "the dielectric response", "values": {"static permittivity": 25.1}, "details": {"static permittivity": "a mean over directions, with 35.3 along a, 14.8 across it in the plane of a and b, and 25 normal to that of the calculated C2/c cell"}, "minus_measured": {"static permittivity": 5.8}, "vCPU_hours": 0.27, "longest_run": "Our DFT code, PBE+D3 DFPT Γ-point phonons, permittivity and Born charges with their ground state (12 atoms, 60 k-points, 96-point k-mesh for the field's response in a reduced basis): 61 s on 16 vCPUs (AMD EPYC)"}, {"method": "revPBE+D3", "program": "our DFT code", "structure_from": "revPBE+D3", "calculation": "the dielectric response", "caution": "Some of these results are doubtful; see the notes after them.", "values": {"static permittivity": 18.0}, "details": {"static permittivity": "a mean over directions, with 19.8 along a and 14.6 along c of the calculated I4_1/a cell"}, "minus_measured": {"static permittivity": -1.3}, "vCPU_hours": 0.044, "longest_run": "Our DFT code, revPBE+D3 DFPT Γ-point phonons, permittivity and Born charges with their ground state (12 atoms, 60 k-points, 60-point k-mesh for the density and further k-points of its own for the field's response): 10 s on 16 vCPUs (AMD EPYC)", "notes_on_the_results": {"notes": ["The k-mesh may be coarse for the vibrations. It wasn't refined further, since a small error in their forces would change the static permittivity by under 4%."]}}], "meta-GGAs": [{"method": "r²SCAN", "program": "our DFT code", "structure_from": "r²SCAN", "calculation": "the dielectric response", "values": {"static permittivity": 23.7}, "details": {"static permittivity": "a mean over directions, with 33.7 along a, 13.9 across it in the plane of a and b, and 23.5 normal to that of the calculated C2/c cell"}, "minus_measured": {"static permittivity": 4.4}, "vCPU_hours": 0.27, "longest_run": "Our DFT code, r²SCAN DFPT Γ-point phonons with their ground state (12 atoms, 224 k-points): 48 s on 16 vCPUs (Intel Xeon)"}, {"method": "r²SCAN", "program": "VASP 6.6.1", "structure_from": "r²SCAN", "calculation": "the dielectric response", "qualified_as": {"static permittivity": "with our DFT code's ε∞"}, "notes": ["The repeat took the electronic permittivity from our DFT code, so it doesn't test that."], "values": {"static permittivity": 23.8}, "details": {"static permittivity": "a mean over directions, with 33.7 along a, 14 across it in the plane of a and b, and 23.5 normal to that of the calculated C2/c cell"}, "minus_measured": {"static permittivity": 4.5}}, {"method": "r²SCAN+D3", "program": "our DFT code", "structure_from": "r²SCAN+D3", "calculation": "the dielectric response", "values": {"static permittivity": 23.5}, "details": {"static permittivity": "a mean over directions, with 32.8 along a, 13.9 across it in the plane of a and b, and 23.7 normal to that of the calculated C2/c cell"}, "minus_measured": {"static permittivity": 4.2}, "vCPU_hours": 0.24, "longest_run": "Our DFT code, r²SCAN+D3 DFPT Γ-point phonons with their ground state (12 atoms, 224 k-points): 34 s on 16 vCPUs (AMD EPYC)"}, {"method": "r²SCAN+D4", "program": "our DFT code", "structure_from": "r²SCAN+D4", "calculation": "the dielectric response", "values": {"static permittivity": 23.8}, "details": {"static permittivity": "a mean over directions, with 33.8 along a, 13.9 across it in the plane of a and b, and 23.7 normal to that of the calculated C2/c cell"}, "minus_measured": {"static permittivity": 4.5}, "vCPU_hours": 0.27, "longest_run": "Our DFT code, r²SCAN+D4 finite-difference Γ-point phonons with their ground state (12 atoms, 60 k-points): 56 s on 16 vCPUs (Intel Xeon)"}, {"method": "r²SCAN+rVV10", "program": "our DFT code", "structure_from": "r²SCAN+rVV10", "calculation": "the dielectric response", "values": {"static permittivity": 23.1}, "details": {"static permittivity": "a mean over directions, with 31.8 along a, 13.9 across it in the plane of a and b, and 23.6 normal to that of the calculated C2/c cell"}, "minus_measured": {"static permittivity": 3.8}, "vCPU_hours": 0.17, "longest_run": "Our DFT code, r²SCAN+rVV10 finite-difference Γ-point phonons with their ground state (12 atoms, 60 k-points): 34 s on 16 vCPUs (AMD EPYC)"}], "hybrid functionals": [{"method": "B3LYP", "program": "our DFT code", "structure_from": "B3LYP", "calculation": "the dielectric response", "values": {"static permittivity": 15.8}, "details": {"static permittivity": "a mean over directions, with 17 along a and 13.4 along c of the calculated I4_1/a cell"}, "minus_measured": {"static permittivity": -3.5}, "vCPU_hours": 2.3, "longest_run": "Our DFT code, B3LYP DFPT Γ-point phonons with their ground state (12 atoms, 3×3×3 k-mesh): 6.6 min on 16 vCPUs (AMD EPYC)"}, {"method": "HSE06", "program": "our DFT code", "structure_from": "HSE06", "calculation": "the dielectric response", "values": {"static permittivity": 16.1}, "details": {"static permittivity": "a mean over directions, with 17.5 along a and 13.2 along c of the calculated I4_1/a cell"}, "minus_measured": {"static permittivity": -3.2}, "vCPU_hours": 1.1, "longest_run": "Our DFT code, HSE06 DFPT Γ-point phonons with their ground state (12 atoms, 3×3×3 k-mesh): 2.0 min on 16 vCPUs (AMD EPYC)"}, {"method": "HSE06+D3", "program": "our DFT code", "structure_from": "HSE06+D3", "calculation": "the dielectric response", "values": {"static permittivity": 22.1}, "details": {"static permittivity": "a mean over directions, with 30 along a, 13.5 across it in the plane of a and b, and 22.8 normal to that of the calculated C2/c cell"}, "minus_measured": {"static permittivity": 2.8}, "vCPU_hours": 3.2, "longest_run": "Our DFT code, HSE06 DFPT permittivity and Born charges with their ground state (12 atoms, 60 k-points): 5.3 min on 16 vCPUs (AMD EPYC)"}, {"method": "HSEsol", "program": "our DFT code", "structure_from": "HSEsol", "calculation": "the dielectric response", "values": {"static permittivity": 21.6}, "details": {"static permittivity": "a mean over directions, with 28.7 along a, 13.7 across it in the plane of a and b, and 22.5 normal to that of the calculated C2/c cell"}, "minus_measured": {"static permittivity": 2.3}, "vCPU_hours": 6.0, "longest_run": "Our DFT code, HSEsol DFPT permittivity and Born charges with their ground state (12 atoms, 60 k-points): 10 min on 16 vCPUs (Intel Xeon)"}, {"method": "PBE0", "program": "our DFT code", "structure_from": "PBE0", "calculation": "the dielectric response", "values": {"static permittivity": 23.8}, "details": {"static permittivity": "a mean over directions, with 34.4 along a, 13.5 across it in the plane of a and b, and 23.4 normal to that of the calculated C2/c cell"}, "minus_measured": {"static permittivity": 4.5}, "vCPU_hours": 5.0, "longest_run": "Our DFT code, PBE0 DFPT permittivity and Born charges with their ground state (12 atoms, 60 k-points): 7.5 min on 16 vCPUs (AMD EPYC)"}, {"method": "r²SCAN0", "program": "our DFT code", "structure_from": "r²SCAN0", "calculation": "the dielectric response", "values": {"static permittivity": 22.8}, "details": {"static permittivity": "a mean over directions, with 32.8 along a, 12.9 across it in the plane of a and b, and 22.6 normal to that of the calculated C2/c cell"}, "minus_measured": {"static permittivity": 3.5}, "vCPU_hours": 6.0, "longest_run": "Our DFT code, r²SCAN0 DFPT Γ-point phonons with their ground state (12 atoms, 36 k-points): 14 min on 16 vCPUs (AMD EPYC)"}, {"method": "r²SCANh", "program": "our DFT code", "structure_from": "r²SCANh", "calculation": "the dielectric response", "values": {"static permittivity": 23.4}, "details": {"static permittivity": "a mean over directions, with 33.6 along a, 13.5 across it in the plane of a and b, and 23.1 normal to that of the calculated C2/c cell"}, "minus_measured": {"static permittivity": 4.1}, "vCPU_hours": 4.5, "longest_run": "Our DFT code, r²SCANh DFPT permittivity and Born charges with their ground state (12 atoms, 60 k-points): 7.0 min on 16 vCPUs (Intel Xeon)"}]}, "notes_on_the_results": {"notes_on_several_methods": [{"methods": ["BLYP", "PBE", "revPBE", "RPBE", "revPBE+D3", "B3LYP", "HSE06"], "note": "Its relaxed structure has space group I4_1/a."}]}}